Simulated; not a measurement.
{"formula": "MgMoO4", "space_group": "C2/m", "property": "cell", "units": {"volume": "Å³ per atom", "a": "Å", "b": "Å", "c": "Å", "β": "degrees"}, "notes": ["The measured volume is a single paper's, mostly at room temperature, and other papers' can differ from it by 1 or 2%.", "A calculated cell leaves out zero-point and thermal expansion, unless its method names them.", "The starting structure is a measured one from the Crystallography Open Database, with 24 atoms in the primitive cell.", "The ground states with a U are in PBE+U (U = 4.38 eV on Mo).", "The measured cell has been carried to the calculated one's setting, which needn't be its paper's.", "A method without structure_from relaxed the crystal itself. Its time sums all of its runs on this crystal, with any search of magnetic orders. A method with structure_from starts from that ground state, whose runs its time leaves out, and so does one with relaxed_again_from, which then relaxes the crystal by its own method. Runs on elements and free atoms, which many crystals share, are mostly left out too. Machines differ, so like runs' times can differ severalfold. K-points are counted before symmetry."], "caution": "Some of these results are doubtful; see the notes after them.", "measured": [{"quantity": "volume", "value": 13.23, "conditions": "at 293 K", "source": "Gemmi et al., Journal of Applied Crystallography, 2015; COD 2300504"}, {"quantity": "a", "value": 10.157, "conditions": "at 293 K", "source": "Gemmi et al., Journal of Applied Crystallography, 2015; COD 2300504"}, {"quantity": "b", "value": 9.246, "conditions": "at 293 K", "source": "Gemmi et al., Journal of Applied Crystallography, 2015; COD 2300504"}, {"quantity": "c", "value": 7.03, "conditions": "at 293 K", "source": "Gemmi et al., Journal of Applied Crystallography, 2015; COD 2300504"}, {"quantity": "β", "value": 105.9, "conditions": "at 293 K", "source": "Gemmi et al., Journal of Applied Crystallography, 2015; COD 2300504"}], "calculated": {"learned potentials": [{"method": "PET-MAD (a learned potential that was trained on r²SCAN), at its own relaxed structure and not DFT's", "program": "UPET 0.3.1; MACE 0.3.16; ASE 3.30", "calculation": "a look by learned potentials", "values": {"volume": 13.38}, "minus_measured": {"volume": 0.15}, "vCPU_hours": 0.48, "longest_run": "The learned potentials MACE-MPA-0, PET-MAD, PET-OMat and PET-OMATPES, relaxation in each (40 atoms): 79 s on 4 vCPUs (AMD EPYC)", "time_is_shared_with": ["PET-OMATPES"]}, {"method": "PET-OMATPES (a learned potential that was trained on r²SCAN), at its own relaxed structure and not DFT's", "program": "UPET 0.3.1; MACE 0.3.16; ASE 3.30", "calculation": "a look by learned potentials", "values": {"volume": 13.33}, "minus_measured": {"volume": 0.1}, "vCPU_hours": 0.48, "longest_run": "The learned potentials MACE-MPA-0, PET-MAD, PET-OMat and PET-OMATPES, relaxation in each (40 atoms): 79 s on 4 vCPUs (AMD EPYC)", "time_is_shared_with": ["PET-MAD"]}], "the local density approximation": [{"method": "LDA", "program": "our DFT code", "values": {"volume": 12.87, "a": 10.164, "b": 9.137, "c": 6.983, "β": 107.71}, "minus_measured": {"volume": -0.36, "a": 0.007, "b": -0.109, "c": -0.047, "β": 1.81}, "volume_above_measured_percent": -2.7, "vCPU_hours": 0.13, "longest_run": "Our DFT code, LDA single point with band energies (24 atoms, 36 k-points, bands at 16 k-points): 15 s on 4 vCPUs (AMD EPYC)"}], "GGAs": [{"method": "AM05", "program": "VASP 6.6.1", "values": {"volume": 13.61, "a": 10.335, "b": 9.344, "c": 7.059, "β": 106.67}, "minus_measured": {"volume": 0.38, "a": 0.178, "b": 0.098, "c": 0.029, "β": 0.77}, "volume_above_measured_percent": 2.9}, {"method": "BLYP", "program": "our DFT code", "values": {"volume": 14.21, "a": 10.482, "b": 9.503, "c": 7.133, "β": 106.23}, "minus_measured": {"volume": 0.98, "a": 0.325, "b": 0.257, "c": 0.103, "β": 0.33}, "volume_above_measured_percent": 7.5, "vCPU_hours": 0.11, "longest_run": "Our DFT code, BLYP single point with band energies (24 atoms, 36 k-points, bands at 21 k-points): 15 s on 4 vCPUs (AMD EPYC)"}, {"method": "PBE", "program": "VASP 6.6.1", "values": {"volume": 13.92, "a": 10.408, "b": 9.425, "c": 7.098, "β": 106.4}, "minus_measured": {"volume": 0.69, "a": 0.251, "b": 0.179, "c": 0.068, "β": 0.5}, "volume_above_measured_percent": 5.2}, {"method": "PBE", "program": "our DFT code", "values": {"volume": 13.9, "a": 10.407, "b": 9.421, "c": 7.098, "β": 106.48}, "minus_measured": {"volume": 0.67, "a": 0.25, "b": 0.175, "c": 0.068, "β": 0.58}, "volume_above_measured_percent": 5.1, "vCPU_hours": 0.11, "longest_run": "Our DFT code, PBE single point (24 atoms, 120 k-points): 19 s on 4 vCPUs (AMD EPYC)"}, {"method": "PBEsol", "program": "our DFT code", "values": {"volume": 13.42, "a": 10.294, "b": 9.289, "c": 7.045, "β": 107.03}, "minus_measured": {"volume": 0.19, "a": 0.137, "b": 0.043, "c": 0.015, "β": 1.13}, "volume_above_measured_percent": 1.5, "vCPU_hours": 0.12, "longest_run": "Our DFT code, PBEsol single point (24 atoms, 120 k-points): 15 s on 4 vCPUs (AMD EPYC)"}, {"method": "PBEsol", "program": "VASP 6.6.1", "values": {"volume": 13.43, "a": 10.297, "b": 9.291, "c": 7.047, "β": 107.03}, "minus_measured": {"volume": 0.2, "a": 0.14, "b": 0.045, "c": 0.017, "β": 1.13}, "volume_above_measured_percent": 1.5}, {"method": "revPBE", "program": "our DFT code", "values": {"volume": 14.34, "a": 10.506, "b": 9.536, "c": 7.15, "β": 106.04}, "minus_measured": {"volume": 1.11, "a": 0.349, "b": 0.29, "c": 0.12, "β": 0.14}, "volume_above_measured_percent": 8.4, "vCPU_hours": 0.14, "longest_run": "Our DFT code, revPBE single point with band energies (24 atoms, 36 k-points, bands at 31 k-points): 19 s on 4 vCPUs (AMD EPYC)"}, {"method": "RPBE", "program": "our DFT code", "values": {"volume": 14.47, "a": 10.534, "b": 9.569, "c": 7.164, "β": 105.91}, "minus_measured": {"volume": 1.24, "a": 0.377, "b": 0.323, "c": 0.134, "β": 0.01}, "volume_above_measured_percent": 9.4, "vCPU_hours": 0.14, "longest_run": "Our DFT code, RPBE single point with band energies (24 atoms, 36 k-points, bands at 21 k-points): 16 s on 4 vCPUs (AMD EPYC)"}], "GGAs with dispersion forces": [{"method": "BEEF-vdW", "program": "VASP 6.6.1", "values": {"volume": 14.09, "a": 10.447, "b": 9.466, "c": 7.123, "β": 106.23}, "minus_measured": {"volume": 0.86, "a": 0.29, "b": 0.22, "c": 0.093, "β": 0.33}, "volume_above_measured_percent": 6.5}, {"method": "optB86b-vdW", "program": "VASP 6.6.1", "values": {"volume": 13.55, "a": 10.325, "b": 9.318, "c": 7.067, "β": 107.01}, "minus_measured": {"volume": 0.32, "a": 0.168, "b": 0.072, "c": 0.037, "β": 1.11}, "volume_above_measured_percent": 2.4}, {"method": "optB88-vdW", "program": "VASP 6.6.1", "values": {"volume": 13.59, "a": 10.339, "b": 9.331, "c": 7.071, "β": 106.97}, "minus_measured": {"volume": 0.36, "a": 0.182, "b": 0.085, "c": 0.041, "β": 1.07}, "volume_above_measured_percent": 2.8}, {"method": "PBE+D3", "program": "our DFT code", "caution": "Some of these results are doubtful; see the notes after them.", "values": {"volume": 13.52, "a": 10.317, "b": 9.316, "c": 7.054, "β": 106.9}, "minus_measured": {"volume": 0.29, "a": 0.16, "b": 0.07, "c": 0.024, "β": 1.0}, "volume_above_measured_percent": 2.2, "vCPU_hours": 0.18, "longest_run": "Our DFT code, PBE+D3 single point (24 atoms, 120 k-points): 19 s on 4 vCPUs (AMD EPYC)"}, {"method": "rev-vdW-DF2", "program": "VASP 6.6.1", "values": {"volume": 13.59, "a": 10.335, "b": 9.33, "c": 7.069, "β": 106.91}, "minus_measured": {"volume": 0.36, "a": 0.178, "b": 0.084, "c": 0.039, "β": 1.01}, "volume_above_measured_percent": 2.7}, {"method": "revPBE+D3", "program": "our DFT code", "caution": "Some of these results are doubtful; see the notes after them.", "values": {"volume": 13.53, "a": 10.321, "b": 9.315, "c": 7.059, "β": 106.88}, "minus_measured": {"volume": 0.3, "a": 0.164, "b": 0.069, "c": 0.029, "β": 0.98}, "volume_above_measured_percent": 2.3, "vCPU_hours": 0.21, "longest_run": "Our DFT code, revPBE+D3 single point with band energies (24 atoms, 36 k-points, bands at 76 k-points): 25 s on 16 vCPUs (Intel Xeon)"}, {"method": "rVV10", "program": "VASP 6.6.1", "values": {"volume": 13.74, "a": 10.378, "b": 9.365, "c": 7.095, "β": 107.03}, "minus_measured": {"volume": 0.51, "a": 0.221, "b": 0.119, "c": 0.065, "β": 1.13}, "volume_above_measured_percent": 3.8}, {"method": "vdW-DF-cx", "program": "VASP 6.6.1", "values": {"volume": 13.55, "a": 10.325, "b": 9.317, "c": 7.072, "β": 107.06}, "minus_measured": {"volume": 0.32, "a": 0.168, "b": 0.071, "c": 0.042, "β": 1.16}, "volume_above_measured_percent": 2.4}, {"method": "vdW-DF2", "program": "VASP 6.6.1", "values": {"volume": 14.19, "a": 10.483, "b": 9.481, "c": 7.146, "β": 106.49}, "minus_measured": {"volume": 0.96, "a": 0.326, "b": 0.235, "c": 0.116, "β": 0.59}, "volume_above_measured_percent": 7.3}, {"method": "vdW-DF3-opt2", "program": "VASP 6.6.1", "values": {"volume": 13.5, "a": 10.315, "b": 9.307, "c": 7.059, "β": 107.02}, "minus_measured": {"volume": 0.27, "a": 0.158, "b": 0.061, "c": 0.029, "β": 1.12}, "volume_above_measured_percent": 2.0}], "meta-GGAs": [{"method": "LAK", "program": "VASP 6.6.1", "values": {"volume": 13.39, "a": 10.298, "b": 9.285, "c": 7.031, "β": 106.99}, "minus_measured": {"volume": 0.16, "a": 0.141, "b": 0.039, "c": 0.001, "β": 1.09}, "volume_above_measured_percent": 1.2}, {"method": "MS2", "program": "VASP 6.6.1", "values": {"volume": 13.35, "a": 10.277, "b": 9.27, "c": 7.034, "β": 107.06}, "minus_measured": {"volume": 0.12, "a": 0.12, "b": 0.024, "c": 0.004, "β": 1.16}, "volume_above_measured_percent": 0.9}, {"method": "revTPSS", "program": "VASP 6.6.1", "values": {"volume": 13.59, "a": 10.339, "b": 9.318, "c": 7.09, "β": 107.24}, "minus_measured": {"volume": 0.36, "a": 0.182, "b": 0.072, "c": 0.06, "β": 1.34}, "volume_above_measured_percent": 2.7}, {"method": "r²SCAN", "program": "our DFT code", "values": {"volume": 13.38, "a": 10.289, "b": 9.276, "c": 7.042, "β": 107.12}, "minus_measured": {"volume": 0.15, "a": 0.132, "b": 0.03, "c": 0.012, "β": 1.22}, "volume_above_measured_percent": 1.2, "vCPU_hours": 0.24, "longest_run": "Our DFT code, r²SCAN single point (24 atoms, 120 k-points): 38 s on 4 vCPUs (Intel Xeon Platinum 8375C)"}, {"method": "r²SCAN", "program": "VASP 6.6.1", "values": {"volume": 13.34, "a": 10.279, "b": 9.264, "c": 7.036, "β": 107.17}, "minus_measured": {"volume": 0.11, "a": 0.122, "b": 0.018, "c": 0.006, "β": 1.27}, "volume_above_measured_percent": 0.8}, {"method": "r²SCAN", "program": "ABINIT 10.8.3", "values": {"volume": 13.42, "a": 10.302, "b": 9.285, "c": 7.049, "β": 107.15}, "minus_measured": {"volume": 0.19, "a": 0.145, "b": 0.039, "c": 0.019, "β": 1.25}, "volume_above_measured_percent": 1.5}, {"method": "r²SCAN+D3", "program": "our DFT code", "caution": "Some of these results are doubtful; see the notes after them.", "values": {"volume": 13.22, "a": 10.251, "b": 9.233, "c": 7.023, "β": 107.32}, "minus_measured": {"volume": -0.01, "a": 0.094, "b": -0.013, "c": -0.007, "β": 1.42}, "volume_above_measured_percent": 0.0, "vCPU_hours": 0.23, "longest_run": "Our DFT code, r²SCAN+D3 single point with band energies (24 atoms, 36 k-points, bands at 77 k-points): 10 s on 16 vCPUs (AMD EPYC)"}, {"method": "r²SCAN+D4", "program": "our DFT code", "values": {"volume": 13.26, "a": 10.26, "b": 9.243, "c": 7.027, "β": 107.27}, "minus_measured": {"volume": 0.03, "a": 0.103, "b": -0.003, "c": -0.003, "β": 1.37}, "volume_above_measured_percent": 0.2, "vCPU_hours": 0.24, "longest_run": "Our DFT code, r²SCAN+D4 single point with band energies (24 atoms, 36 k-points, bands at 17 k-points): 12 s on 16 vCPUs (AMD EPYC)"}, {"method": "r²SCAN+rVV10", "program": "our DFT code", "values": {"volume": 13.23, "a": 10.253, "b": 9.233, "c": 7.027, "β": 107.36}, "minus_measured": {"volume": 0.0, "a": 0.096, "b": -0.013, "c": -0.003, "β": 1.46}, "volume_above_measured_percent": 0.0, "vCPU_hours": 0.21, "longest_run": "Our DFT code, r²SCAN+rVV10 single point with band energies (24 atoms, 36 k-points, bands at 77 k-points): 9 s on 16 vCPUs (AMD EPYC)"}, {"method": "SCAN", "program": "VASP 6.6.1", "values": {"volume": 13.23, "a": 10.255, "b": 9.239, "c": 7.016, "β": 107.21}, "minus_measured": {"volume": 0.0, "a": 0.098, "b": -0.007, "c": -0.014, "β": 1.31}, "volume_above_measured_percent": 0.0}], "functionals with a Hubbard U": [{"method": "PBE+U", "program": "our DFT code", "values": {"volume": 13.91, "a": 10.414, "b": 9.421, "c": 7.102, "β": 106.58}, "minus_measured": {"volume": 0.68, "a": 0.257, "b": 0.175, "c": 0.072, "β": 0.68}, "volume_above_measured_percent": 5.2, "vCPU_hours": 0.16, "longest_run": "Our DFT code, PBE+U single point (24 atoms, 120 k-points): 21 s on 4 vCPUs (AMD EPYC)"}], "hybrid functionals": [{"method": "B3LYP", "program": "our DFT code", "values": {"volume": 13.72, "a": 10.367, "b": 9.383, "c": 7.061, "β": 106.45}, "minus_measured": {"volume": 0.49, "a": 0.21, "b": 0.137, "c": 0.031, "β": 0.55}, "volume_above_measured_percent": 3.7, "vCPU_hours": 0.63, "longest_run": "Our DFT code, B3LYP relaxation (24 atoms, 12 k-points, 6 steps): 50 s on 16 vCPUs (AMD EPYC)"}, {"method": "HSE06", "program": "our DFT code", "values": {"volume": 13.45, "a": 10.299, "b": 9.31, "c": 7.026, "β": 106.65}, "minus_measured": {"volume": 0.22, "a": 0.142, "b": 0.064, "c": -0.004, "β": 0.75}, "volume_above_measured_percent": 1.6, "vCPU_hours": 0.54, "longest_run": "Our DFT code, HSE06 relaxation (24 atoms, 12 k-points, 6 steps): 45 s on 16 vCPUs (Intel Xeon)"}, {"method": "HSE06", "program": "VASP 6.6.1", "values": {"volume": 13.45, "a": 10.301, "b": 9.31, "c": 7.028, "β": 106.64}, "minus_measured": {"volume": 0.22, "a": 0.144, "b": 0.064, "c": -0.002, "β": 0.74}, "volume_above_measured_percent": 1.7}, {"method": "HSE06+D3", "program": "our DFT code", "caution": "Some of these results are doubtful; see the notes after them.", "values": {"volume": 13.05, "a": 10.206, "b": 9.2, "c": 6.979, "β": 107.08}, "minus_measured": {"volume": -0.18, "a": 0.049, "b": -0.046, "c": -0.051, "β": 1.18}, "volume_above_measured_percent": -1.4, "vCPU_hours": 0.61, "longest_run": "Our DFT code, HSE06+D3 relaxation (24 atoms, 12 k-points, 6 steps): 31 s on 16 vCPUs (AMD EPYC)"}, {"method": "HSEsol", "program": "our DFT code", "values": {"volume": 13.11, "a": 10.22, "b": 9.214, "c": 6.99, "β": 107.09}, "minus_measured": {"volume": -0.12, "a": 0.063, "b": -0.032, "c": -0.04, "β": 1.19}, "volume_above_measured_percent": -0.9, "vCPU_hours": 2.0, "longest_run": "Our DFT code, HSEsol relaxation (24 atoms, 12 k-points, 5 steps): 4.7 min on 16 vCPUs (Intel Xeon)"}, {"method": "PBE0", "program": "our DFT code", "values": {"volume": 13.45, "a": 10.299, "b": 9.309, "c": 7.028, "β": 106.67}, "minus_measured": {"volume": 0.22, "a": 0.142, "b": 0.063, "c": -0.002, "β": 0.77}, "volume_above_measured_percent": 1.7, "vCPU_hours": 0.77, "longest_run": "Our DFT code, PBE0 single point with band energies (24 atoms, 18 k-points, bands at 5 k-points): 60 s on 16 vCPUs (Intel Xeon)"}, {"method": "r²SCAN0", "program": "our DFT code", "values": {"volume": 13.13, "a": 10.228, "b": 9.218, "c": 6.995, "β": 107.12}, "minus_measured": {"volume": -0.1, "a": 0.071, "b": -0.028, "c": -0.035, "β": 1.22}, "volume_above_measured_percent": -0.7, "vCPU_hours": 0.56, "longest_run": "Our DFT code, r²SCAN0 relaxation (24 atoms, 12 k-points, 6 steps): 39 s on 16 vCPUs (AMD EPYC)"}, {"method": "r²SCANh", "program": "our DFT code", "values": {"volume": 13.28, "a": 10.266, "b": 9.253, "c": 7.022, "β": 107.11}, "minus_measured": {"volume": 0.05, "a": 0.109, "b": 0.007, "c": -0.008, "β": 1.21}, "volume_above_measured_percent": 0.4, "vCPU_hours": 1.1, "longest_run": "Our DFT code, r²SCANh relaxation (24 atoms, 12 k-points, 5 steps): 2.3 min on 16 vCPUs (Intel Xeon)"}]}, "without_a_value": [{"methods": ["r²SCAN-L in VASP"], "why": "Our set-up doesn't run it."}, {"methods": ["OFR2 in VASP"], "why": "Our set-up doesn't run it."}], "notes_on_the_results": {"notes_on_several_methods": [{"methods": ["PBE+D3", "revPBE+D3", "r²SCAN+D3", "HSE06+D3"], "note": "D3's coefficients change steeply with this crystal's size, which may have given it a false cell, energy, modulus or magnetic order."}]}}